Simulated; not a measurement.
{"formula": "FeGe", "space_group": "P2_13", "property": "cell", "units": {"volume": "Å³ per atom", "a": "Å"}, "notes": ["The measured volume is a single paper's, mostly at room temperature, and other papers' can differ from it by 1 or 2%.", "A calculated cell leaves out zero-point and thermal expansion, unless its method names them.", "The starting structure is a measured one from the Crystallography Open Database, with 8 atoms in the primitive cell.", "Each ground state has the lowest of a few collinear magnetic orders, which needn't be the real crystal's.", "A method without structure_from relaxed the crystal itself. Its time sums all of its runs on this crystal, with any search of magnetic orders. A method with structure_from starts from that ground state, whose runs its time leaves out, and so does one with relaxed_again_from, which then relaxes the crystal by its own method. Runs on elements and free atoms, which many crystals share, are mostly left out too. Machines differ, so like runs' times can differ severalfold. K-points are counted before symmetry."], "measured": [{"quantity": "volume", "value": 12.89, "conditions": "at an unlisted temperature", "source": "Lebech et al., Journal of Physics: Condensed Matter 1, 6105, 1989; COD 1524803"}, {"quantity": "a", "value": 4.689, "conditions": "at an unlisted temperature", "source": "Lebech et al., Journal of Physics: Condensed Matter 1, 6105, 1989; COD 1524803"}], "calculated": {"the local density approximation": [{"method": "LDA", "program": "our DFT code", "values": {"volume": 11.68, "a": 4.537}, "minus_measured": {"volume": -1.21, "a": -0.152}, "volume_above_measured_percent": -9.4, "magnetic_order": "none", "vCPU_hours": 1.1, "longest_run": "Our DFT code, LDA single point (8 atoms, 432 k-points, spin-polarised, light settings): 70 s on 4 vCPUs (AMD EPYC)"}], "GGAs": [{"method": "AM05", "program": "VASP 6.6.1", "values": {"volume": 12.07, "a": 4.587}, "minus_measured": {"volume": -0.82, "a": -0.102}, "volume_above_measured_percent": -6.4, "magnetic_order": "ferromagnetic"}, {"method": "BLYP", "program": "our DFT code", "values": {"volume": 13.59, "a": 4.772}, "minus_measured": {"volume": 0.7, "a": 0.083}, "volume_above_measured_percent": 5.4, "magnetic_order": "ferromagnetic, undecided", "vCPU_hours": 2.3, "longest_run": "Our DFT code, BLYP single point (16 atoms, 216 k-points, spin-polarised, light settings): 2.1 min on 16 vCPUs (AMD EPYC)"}, {"method": "PBE", "program": "our DFT code", "values": {"volume": 12.68, "a": 4.663}, "minus_measured": {"volume": -0.21, "a": -0.026}, "volume_above_measured_percent": -1.6, "magnetic_order": "ferromagnetic", "vCPU_hours": 2.9, "longest_run": "Our DFT code, PBE single point (16 atoms, 216 k-points, spin-polarised, light settings): 4.7 min on 16 vCPUs (Intel Xeon)"}, {"method": "PBEsol", "program": "our DFT code", "values": {"volume": 12.14, "a": 4.596}, "minus_measured": {"volume": -0.75, "a": -0.093}, "volume_above_measured_percent": -5.8, "magnetic_order": "ferromagnetic", "vCPU_hours": 4.0, "longest_run": "Our DFT code, PBEsol single point (16 atoms, 216 k-points, spin-polarised, light settings): 2.9 min on 16 vCPUs (Intel Xeon)"}, {"method": "revPBE", "program": "our DFT code", "values": {"volume": 12.91, "a": 4.692}, "minus_measured": {"volume": 0.02, "a": 0.003}, "volume_above_measured_percent": 0.2, "magnetic_order": "ferromagnetic", "vCPU_hours": 3.8, "longest_run": "Our DFT code, revPBE single point (16 atoms, 216 k-points, spin-polarised, light settings): 3.5 min on 16 vCPUs (AMD EPYC)"}, {"method": "RPBE", "program": "our DFT code", "values": {"volume": 13.01, "a": 4.703}, "minus_measured": {"volume": 0.12, "a": 0.014}, "volume_above_measured_percent": 0.9, "magnetic_order": "ferromagnetic", "vCPU_hours": 3.5, "longest_run": "Our DFT code, RPBE single point (16 atoms, 216 k-points, spin-polarised, light settings): 3.2 min on 16 vCPUs (Intel Xeon)"}], "GGAs with dispersion forces": [{"method": "BEEF-vdW", "program": "VASP 6.6.1", "values": {"volume": 12.86, "a": 4.686}, "minus_measured": {"volume": -0.03, "a": -0.003}, "volume_above_measured_percent": -0.2, "magnetic_order": "ferromagnetic"}, {"method": "optB86b-vdW", "program": "VASP 6.6.1", "values": {"volume": 12.4, "a": 4.629}, "minus_measured": {"volume": -0.49, "a": -0.06}, "volume_above_measured_percent": -3.8, "magnetic_order": "ferromagnetic"}, {"method": "optB88-vdW", "program": "VASP 6.6.1", "values": {"volume": 12.71, "a": 4.668}, "minus_measured": {"volume": -0.18, "a": -0.021}, "volume_above_measured_percent": -1.4, "magnetic_order": "ferromagnetic"}, {"method": "PBE+D3", "program": "our DFT code", "values": {"volume": 12.26, "a": 4.612}, "minus_measured": {"volume": -0.63, "a": -0.077}, "volume_above_measured_percent": -4.8, "magnetic_order": "ferromagnetic", "vCPU_hours": 1.5, "longest_run": "Our DFT code, PBE+D3 single point (16 atoms, 6×6×6 k-mesh, spin-polarised, light settings): 66 s on 4 vCPUs (AMD EPYC)"}, {"method": "rev-vdW-DF2", "program": "VASP 6.6.1", "values": {"volume": 12.45, "a": 4.635}, "minus_measured": {"volume": -0.44, "a": -0.054}, "volume_above_measured_percent": -3.4, "magnetic_order": "ferromagnetic"}, {"method": "revPBE+D3", "program": "our DFT code", "values": {"volume": 12.1, "a": 4.591}, "minus_measured": {"volume": -0.79, "a": -0.098}, "volume_above_measured_percent": -6.1, "magnetic_order": "ferromagnetic", "vCPU_hours": 2.5, "longest_run": "Our DFT code, revPBE+D3 single point (16 atoms, 216 k-points, spin-polarised, light settings): 2.1 min on 16 vCPUs (AMD EPYC)"}, {"method": "rVV10", "program": "VASP 6.6.1", "values": {"volume": 12.96, "a": 4.698}, "minus_measured": {"volume": 0.07, "a": 0.009}, "volume_above_measured_percent": 0.6, "magnetic_order": "ferromagnetic"}, {"method": "vdW-DF-cx", "program": "VASP 6.6.1", "values": {"volume": 12.21, "a": 4.605}, "minus_measured": {"volume": -0.68, "a": -0.084}, "volume_above_measured_percent": -5.2, "magnetic_order": "ferromagnetic"}, {"method": "vdW-DF2", "program": "VASP 6.6.1", "values": {"volume": 14.35}, "minus_measured": {"volume": 1.46}, "volume_above_measured_percent": 11.3, "magnetic_order": "antiferromagnetic, undecided", "notes_on_the_results": {"notes": ["Its relaxed structure has space group P2_1."]}}, {"method": "vdW-DF3-opt2", "program": "VASP 6.6.1", "values": {"volume": 12.4, "a": 4.629}, "minus_measured": {"volume": -0.49, "a": -0.06}, "volume_above_measured_percent": -3.8, "magnetic_order": "ferromagnetic"}], "meta-GGAs": [{"method": "LAK", "program": "VASP 6.6.1", "values": {"volume": 14.25}, "minus_measured": {"volume": 1.36}, "volume_above_measured_percent": 10.6, "magnetic_order": "antiferromagnetic"}, {"method": "MS2", "program": "VASP 6.6.1", "values": {"volume": 12.14, "a": 4.597}, "minus_measured": {"volume": -0.75, "a": -0.092}, "volume_above_measured_percent": -5.8, "magnetic_order": "antiferromagnetic"}, {"method": "OFR2", "program": "VASP 6.6.1", "values": {"volume": 12.22, "a": 4.606}, "minus_measured": {"volume": -0.67, "a": -0.083}, "volume_above_measured_percent": -5.2, "magnetic_order": "ferromagnetic"}, {"method": "revTPSS", "program": "VASP 6.6.1", "values": {"volume": 12.11, "a": 4.593}, "minus_measured": {"volume": -0.78, "a": -0.096}, "volume_above_measured_percent": -6.0, "magnetic_order": "ferromagnetic"}, {"method": "r²SCAN", "program": "our DFT code", "values": {"volume": 13.17, "a": 4.723}, "minus_measured": {"volume": 0.28, "a": 0.034}, "volume_above_measured_percent": 2.2, "magnetic_order": "antiferromagnetic", "vCPU_hours": 3.4, "longest_run": "Our DFT code, r²SCAN relaxation (16 atoms, 180 k-points, spin-polarised, 8 steps): 70 s on 16 vCPUs (AMD EPYC)"}, {"method": "r²SCAN", "program": "VASP 6.6.1", "values": {"volume": 13.17, "a": 4.724}, "minus_measured": {"volume": 0.28, "a": 0.035}, "volume_above_measured_percent": 2.2, "magnetic_order": "antiferromagnetic"}, {"method": "r²SCAN+D3", "program": "our DFT code", "values": {"volume": 12.59, "a": 4.653}, "minus_measured": {"volume": -0.3, "a": -0.036}, "volume_above_measured_percent": -2.3, "magnetic_order": "antiferromagnetic", "vCPU_hours": 3.7, "longest_run": "Our DFT code, r²SCAN+D3 single point with band energies (16 atoms, 432 k-points, bands at 304 k-points, spin-polarised): 3.7 min on 16 vCPUs (AMD EPYC)"}, {"method": "r²SCAN+D4", "program": "our DFT code", "values": {"volume": 12.68, "a": 4.663}, "minus_measured": {"volume": -0.21, "a": -0.026}, "volume_above_measured_percent": -1.6, "magnetic_order": "antiferromagnetic, undecided", "vCPU_hours": 4.6, "longest_run": "Our DFT code, r²SCAN+D4 single point with band energies (16 atoms, 432 k-points, bands at 304 k-points, spin-polarised): 5.2 min on 16 vCPUs (AMD EPYC)"}, {"method": "r²SCAN+rVV10", "program": "our DFT code", "values": {"volume": 12.67, "a": 4.663}, "minus_measured": {"volume": -0.22, "a": -0.026}, "volume_above_measured_percent": -1.7, "magnetic_order": "antiferromagnetic, undecided", "vCPU_hours": 4.1, "longest_run": "Our DFT code, r²SCAN+rVV10 single point with band energies (16 atoms, 432 k-points, bands at 304 k-points, spin-polarised): 3.1 min on 16 vCPUs (AMD EPYC)"}], "hybrid functionals": [{"method": "B3LYP", "program": "our DFT code", "values": {"volume": 14.55}, "minus_measured": {"volume": 1.66}, "volume_above_measured_percent": 12.9, "magnetic_order": "antiferromagnetic, undecided", "vCPU_hours": 21, "longest_run": "Our DFT code, B3LYP relaxation (8 atoms, 108 k-points, spin-polarised, 5 steps): 17 min on 16 vCPUs (AMD EPYC)"}, {"method": "HSE06", "program": "our DFT code", "values": {"volume": 13.96}, "minus_measured": {"volume": 1.07}, "volume_above_measured_percent": 8.3, "magnetic_order": "antiferromagnetic, undecided", "vCPU_hours": 11, "longest_run": "Our DFT code, HSE06 relaxation (8 atoms, 108 k-points, spin-polarised, 7 steps): 15 min on 16 vCPUs (AMD EPYC)"}, {"method": "HSE06+D3", "program": "our DFT code", "values": {"volume": 13.15, "a": 4.721}, "minus_measured": {"volume": 0.26, "a": 0.032}, "volume_above_measured_percent": 2.1, "magnetic_order": "ferromagnetic, undecided", "vCPU_hours": 46, "longest_run": "Our DFT code, HSE06+D3 relaxation (16 atoms, 64 k-points, spin-polarised, 7 steps): 55 min on 32 vCPUs (Intel Xeon)"}, {"method": "HSEsol", "program": "our DFT code", "values": {"volume": 13.35}, "minus_measured": {"volume": 0.46}, "volume_above_measured_percent": 3.6, "magnetic_order": "antiferromagnetic, undecided", "vCPU_hours": 10, "longest_run": "Our DFT code, HSEsol relaxation (8 atoms, 108 k-points, spin-polarised, 5 steps): 9.8 min on 16 vCPUs (AMD EPYC)"}, {"method": "PBE0", "program": "our DFT code", "values": {"volume": 13.87}, "minus_measured": {"volume": 0.98}, "volume_above_measured_percent": 7.6, "magnetic_order": "antiferromagnetic", "vCPU_hours": 13, "longest_run": "Our DFT code, PBE0 relaxation (8 atoms, 108 k-points, spin-polarised, 5 steps): 12 min on 16 vCPUs (AMD EPYC)"}, {"method": "r²SCAN0", "program": "our DFT code", "values": {"volume": 14.07}, "minus_measured": {"volume": 1.18}, "volume_above_measured_percent": 9.1, "magnetic_order": "antiferromagnetic", "vCPU_hours": 16, "longest_run": "Our DFT code, r²SCAN0 relaxation (8 atoms, 108 k-points, spin-polarised, 10 steps): 25 min on 16 vCPUs (AMD EPYC)"}, {"method": "r²SCANh", "program": "our DFT code", "values": {"volume": 13.59}, "minus_measured": {"volume": 0.7}, "volume_above_measured_percent": 5.5, "magnetic_order": "antiferromagnetic, undecided", "vCPU_hours": 11, "longest_run": "Our DFT code, r²SCANh relaxation (8 atoms, 108 k-points, spin-polarised, 5 steps): 11 min on 16 vCPUs (AMD EPYC)"}]}, "without_a_value": [{"methods": ["SCAN in VASP"], "why": "Our set-up doesn't run it."}, {"methods": ["PBE+U in our DFT code"], "why": "Our set-up doesn't run it: PBE+U's Hubbard U and elements' energies were fitted to oxides, and don't hold in an alloy."}], "notes_on_the_results": {"notes_on_several_methods": [{"methods": ["LAK", "B3LYP", "HSE06", "HSEsol", "PBE0", "r²SCAN0", "r²SCANh"], "note": "Its relaxed structure has space group P2_12_12_1."}]}}